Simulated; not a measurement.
{"formula": "V2AlC", "space_group": "P6_3/mmc", "property": "formation and cohesive energy", "units": {"formation energy": "eV per atom", "cohesive energy": "eV per atom"}, "notes": ["A measured enthalpy of formation is usually for about 298 K, and from the elements in their standard states. It includes zero-point motion and the heat that the compound and its elements take up from 0 K, which a calculated formation energy leaves out.", "The starting structure is a calculated one from the Materials Project, with 8 atoms in the primitive cell.", "A method without structure_from relaxed the crystal itself. Its time sums all of its runs on this crystal, with any search of magnetic orders. A method with structure_from starts from that ground state, whose runs its time leaves out, and so does one with relaxed_again_from, which then relaxes the crystal by its own method. Runs on elements and free atoms, which many crystals share, are mostly left out too. Machines differ, so like runs' times can differ severalfold. K-points are counted before symmetry."], "measured": [{"quantity": "enthalpy of formation", "value": -0.488, "conditions": "give or take 0.037, at 298 K, from a reaction's equilibrium temperature, taken here to be of the form with space group P6_3/mmc", "source": "Agne and Barsoum, Journal of Alloys and Compounds, 2016"}, {"quantity": "cohesive energy", "value": 5.88, "conditions": "as an enthalpy, which we made from the first enthalpy of formation above and the elements' measured enthalpies of atomisation at 298 K", "source": "for the elements, McBride et al., NASA Glenn Coefficients for Calculating Thermodynamic Properties of Individual Species, 2002; Cox et al., CODATA Key Values for Thermodynamics, 1989", "remark": "Vibrations, and the free atoms' spin–orbit coupling, usually put such a value below the cohesive energy that is calculated without them, most of all with light or with heavy elements."}], "calculated": {"the local density approximation": [{"method": "LDA", "program": "our DFT code", "notes": ["Its PAW files were made for PBE, and in tests two programs' LDA formation energies typically differed by 0.01 eV per atom, and by 0.02 in oxides."], "values": {"formation energy": -0.582}, "minus_measured": {"formation energy": -0.094}, "vCPU_hours": 0.12, "longest_run": "Our DFT code, LDA single point (16 atoms, 216 k-points, spin-polarised, light settings): 14 s on 4 vCPUs (Intel Xeon)"}], "GGAs": [{"method": "BLYP", "program": "our DFT code", "values": {"formation energy": -0.481}, "minus_measured": {"formation energy": 0.007}, "vCPU_hours": 0.14, "longest_run": "Our DFT code, BLYP single point (16 atoms, 216 k-points, spin-polarised, light settings): 18 s on 4 vCPUs (Intel Xeon)"}, {"method": "PBE", "program": "our DFT code", "values": {"formation energy": -0.529}, "minus_measured": {"formation energy": -0.041}, "vCPU_hours": 0.13, "longest_run": "Our DFT code, PBE single point (16 atoms, 216 k-points, spin-polarised, light settings): 15 s on 4 vCPUs (Intel Xeon)"}, {"method": "PBEsol", "program": "our DFT code", "values": {"formation energy": -0.574}, "minus_measured": {"formation energy": -0.086}, "vCPU_hours": 0.13, "longest_run": "Our DFT code, PBEsol single point (16 atoms, 216 k-points, spin-polarised, light settings): 14 s on 4 vCPUs (Intel Xeon)"}, {"method": "revPBE", "program": "our DFT code", "values": {"formation energy": -0.512}, "minus_measured": {"formation energy": -0.024}, "vCPU_hours": 0.14, "longest_run": "Our DFT code, revPBE single point (16 atoms, 216 k-points, spin-polarised, light settings): 16 s on 4 vCPUs (Intel Xeon)"}, {"method": "RPBE", "program": "our DFT code", "values": {"formation energy": -0.506}, "minus_measured": {"formation energy": -0.018}, "vCPU_hours": 0.14, "longest_run": "Our DFT code, RPBE single point (16 atoms, 216 k-points, spin-polarised, light settings): 17 s on 4 vCPUs (Intel Xeon)"}], "GGAs with dispersion forces": [{"method": "BEEF-vdW", "program": "VASP 6.6.1", "values": {"formation energy": -0.501}, "minus_measured": {"formation energy": -0.013}}, {"method": "optB86b-vdW", "program": "VASP 6.6.1", "values": {"formation energy": -0.56}, "minus_measured": {"formation energy": -0.072}}, {"method": "optB88-vdW", "program": "VASP 6.6.1", "values": {"formation energy": -0.544}, "minus_measured": {"formation energy": -0.056}}, {"method": "PBE+D3", "program": "our DFT code", "values": {"formation energy": -0.531}, "minus_measured": {"formation energy": -0.043}, "vCPU_hours": 0.13, "longest_run": "Our DFT code, PBE+D3 single point (16 atoms, 216 k-points, spin-polarised, light settings): 16 s on 4 vCPUs (Intel Xeon)"}, {"method": "rev-vdW-DF2", "program": "VASP 6.6.1", "values": {"formation energy": -0.556}, "minus_measured": {"formation energy": -0.068}}, {"method": "revPBE+D3", "program": "our DFT code", "values": {"formation energy": -0.523}, "minus_measured": {"formation energy": -0.035}, "vCPU_hours": 0.15, "longest_run": "Our DFT code, revPBE+D3 relaxation (8 atoms, 1,156 k-points, 5 steps): 17 s on 4 vCPUs (Intel Xeon)"}, {"method": "rVV10", "program": "VASP 6.6.1", "values": {"formation energy": -0.463}, "minus_measured": {"formation energy": 0.025}}, {"method": "vdW-DF-cx", "program": "VASP 6.6.1", "values": {"formation energy": -0.575}, "minus_measured": {"formation energy": -0.087}}, {"method": "vdW-DF2", "program": "VASP 6.6.1", "values": {"formation energy": -0.426}, "minus_measured": {"formation energy": 0.062}}, {"method": "vdW-DF3-opt2", "program": "VASP 6.6.1", "values": {"formation energy": -0.559}, "minus_measured": {"formation energy": -0.071}}], "meta-GGAs": [{"method": "LAK", "program": "VASP 6.6.1", "values": {"formation energy": -0.513}, "minus_measured": {"formation energy": -0.025}, "notes_on_the_results": {"notes": ["Its formation energy is from bcc V (space group Im-3m, antiferromagnetic in LAK, unlike the real metal), fcc Al (space group Fm-3m) and graphite (space group P6_3/mmc)."]}}, {"method": "MS2", "program": "VASP 6.6.1", "values": {"formation energy": -0.529}, "minus_measured": {"formation energy": -0.041}}, {"method": "OFR2", "program": "VASP 6.6.1", "notes": ["In our tests this functional took one or more elements, which it isn't run on, to energies that seem too low by over 0.1 eV per atom. A compound could do the same."], "values": {"formation energy": -0.586}, "minus_measured": {"formation energy": -0.098}}, {"method": "revTPSS", "program": "VASP 6.6.1", "notes": ["In our tests this functional took one or more elements, which it isn't run on, to energies that seem too low by over 0.1 eV per atom. A compound could do the same."], "values": {"formation energy": -0.571}, "minus_measured": {"formation energy": -0.083}}, {"method": "r²SCAN", "program": "our DFT code", "values": {"formation energy": -0.59, "cohesive energy": 5.73}, "minus_measured": {"formation energy": -0.102, "cohesive energy": -0.15}, "vCPU_hours": 0.17, "longest_run": "Our DFT code, r²SCAN relaxation (8 atoms, 507 k-points, 6 steps): 20 s on 4 vCPUs (Intel Xeon Platinum 8259CL)"}, {"method": "r²SCAN", "program": "VASP 6.6.1", "values": {"formation energy": -0.589, "cohesive energy": 5.72}, "minus_measured": {"formation energy": -0.101, "cohesive energy": -0.16}}, {"method": "r²SCAN+D3", "program": "our DFT code", "values": {"formation energy": -0.589}, "minus_measured": {"formation energy": -0.101}, "vCPU_hours": 0.2, "longest_run": "Our DFT code, r²SCAN+D3 relaxation (8 atoms, 507 k-points, 6 steps): 14 s on 4 vCPUs (Intel Xeon)"}, {"method": "r²SCAN+D4", "program": "our DFT code", "values": {"formation energy": -0.606}, "minus_measured": {"formation energy": -0.118}, "vCPU_hours": 0.25, "longest_run": "Our DFT code, r²SCAN+D4 relaxation (8 atoms, 507 k-points, 6 steps): 12 s on 4 vCPUs (Intel Xeon)"}, {"method": "r²SCAN+rVV10", "program": "our DFT code", "values": {"formation energy": -0.599, "cohesive energy": 5.93}, "minus_measured": {"formation energy": -0.111, "cohesive energy": 0.05}, "vCPU_hours": 0.27, "longest_run": "Our DFT code, r²SCAN+rVV10 single point (8 atoms, 432 k-points, spin-polarised, light settings): 13 s on 4 vCPUs (Intel Xeon)"}, {"method": "r²SCAN-L", "program": "VASP 6.6.1", "notes": ["In our tests this functional took one or more elements, which it isn't run on, to energies that seem too low by over 0.1 eV per atom. A compound could do the same."], "values": {"formation energy": -0.55}, "minus_measured": {"formation energy": -0.062}}, {"method": "SCAN", "program": "VASP 6.6.1", "values": {"formation energy": -0.583}, "minus_measured": {"formation energy": -0.095}, "notes_on_the_results": {"notes": ["Its formation energy is from bcc V (space group Im-3m, ferromagnetic in SCAN, unlike the real metal), fcc Al (space group Fm-3m) and graphite (space group P6_3/mmc)."]}}], "hybrid functionals": [{"method": "HSE06", "program": "our DFT code", "values": {"formation energy": -0.618}, "minus_measured": {"formation energy": -0.13}, "vCPU_hours": 1.7, "longest_run": "Our DFT code, HSE06 relaxation (8 atoms, 162 k-points, 5 steps): 2.3 min on 16 vCPUs (AMD EPYC)", "notes_on_the_results": {"notes": ["Its formation energy is from bcc V (space group Im-3m, ferromagnetic in the lowest state that our search found in HSE06, unlike the real metal; the moments lower it by about 35 meV per atom), fcc Al (space group Fm-3m) and graphite (space group P6_3/mmc)."]}}, {"method": "HSE06+D3", "program": "our DFT code", "values": {"formation energy": -0.619}, "minus_measured": {"formation energy": -0.131}, "vCPU_hours": 1.3, "longest_run": "Our DFT code, HSE06+D3 single point (8 atoms, 162 k-points, spin-polarised): 79 s on 16 vCPUs (AMD EPYC)", "notes_on_the_results": {"notes": ["Its formation energy is from bcc V (space group Im-3m, ferromagnetic in the lowest state that our search found in HSE06+D3, unlike the real metal; the moments lower it by about 35 meV per atom), fcc Al (space group Fm-3m) and graphite (space group P6_3/mmc)."]}}, {"method": "HSEsol", "program": "our DFT code", "values": {"formation energy": -0.654}, "minus_measured": {"formation energy": -0.166}, "vCPU_hours": 1.4, "longest_run": "Our DFT code, HSEsol single point (8 atoms, 162 k-points, spin-polarised): 2.1 min on 16 vCPUs (AMD EPYC)", "notes_on_the_results": {"notes": ["Its formation energy is from bcc V (space group Im-3m, ferromagnetic in the lowest state that our search found in HSEsol, unlike the real metal), fcc Al (space group Fm-3m) and graphite (space group P6_3/mmc)."]}}, {"method": "PBE0", "program": "our DFT code", "values": {"formation energy": -0.63}, "minus_measured": {"formation energy": -0.142}, "vCPU_hours": 2.4, "longest_run": "Our DFT code, PBE0 single point (8 atoms, 162 k-points, spin-polarised): 3.0 min on 16 vCPUs (Intel Xeon)", "notes_on_the_results": {"notes": ["Its formation energy is from bcc V (space group Im-3m, ferromagnetic in the lowest state that our search found in PBE0, unlike the real metal), fcc Al (space group Fm-3m) and graphite (space group P6_3/mmc)."]}}, {"method": "r²SCAN0", "program": "our DFT code", "values": {"formation energy": -0.628}, "minus_measured": {"formation energy": -0.14}, "vCPU_hours": 2.2, "longest_run": "Our DFT code, r²SCAN0 single point (8 atoms, 162 k-points, spin-polarised): 2.9 min on 16 vCPUs (AMD EPYC)", "notes_on_the_results": {"notes": ["Its formation energy is from bcc V (space group Im-3m, ferromagnetic in the lowest state that our search found in r²SCAN0, unlike the real metal), fcc Al (space group Fm-3m) and graphite (space group P6_3/mmc)."]}}]}, "without_a_value": [{"methods": ["AM05 in VASP"], "why": "It ran, and gave no value of this that we count. Its report says: Elemental C couldn't be calculated in AM05, so there is no formation energy."}, {"methods": ["PBE+U in our DFT code"], "why": "Our set-up doesn't run it: PBE+U's Hubbard U and elements' energies were fitted to oxides, and don't hold in an alloy."}]}